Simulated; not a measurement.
{"formula": "MoO2", "space_group": "P2_1/c", "property": "magnetic order and moments", "units": {}, "notes": ["The starting structure is a calculated one from the Materials Project, with 12 atoms in the primitive cell.", "The ground states with a U are in r²SCAN+U (U = 2.7 eV on Mo) and PBE+U (U = 4.38 eV on Mo).", "Each ground state has the lowest of a few collinear magnetic orders, which needn't be the real crystal's.", "A method without structure_from relaxed the crystal itself. Its time sums all of its runs on this crystal, with any search of magnetic orders. A method with structure_from starts from that ground state, whose runs its time leaves out, and so does one with relaxed_again_from, which then relaxes the crystal by its own method. Runs on elements and free atoms, which many crystals share, are mostly left out too. Machines differ, so like runs' times can differ severalfold. K-points are counted before symmetry."], "measured": [{"quantity": "magnetic order", "value": "none", "conditions": "from the magnetic susceptibility, on a powder", "source": "Katayama et al., arXiv:2008.04457, 2020"}], "calculated": {"the local density approximation": [{"method": "LDA, among collinear orders", "program": "our DFT code", "values": {"magnetic order": "none"}, "vCPU_hours": 0.27, "longest_run": "Our DFT code, LDA single point (12 atoms, 126 k-points, spin-polarised, light settings): 22 s on 4 vCPUs (Intel Xeon)"}], "GGAs": [{"method": "AM05, among collinear orders", "program": "VASP 6.6.1", "values": {"magnetic order": "none"}}, {"method": "BLYP, among collinear orders", "program": "our DFT code", "values": {"magnetic order": "none"}, "vCPU_hours": 0.33, "longest_run": "Our DFT code, BLYP single point (12 atoms, 64 k-points, spin-polarised): 22 s on 4 vCPUs (Intel Xeon)"}, {"method": "PBE, among collinear orders", "program": "VASP 6.6.1", "values": {"magnetic order": "none"}}, {"method": "PBE, among collinear orders", "program": "our DFT code", "values": {"magnetic order": "none"}, "vCPU_hours": 0.27, "longest_run": "Our DFT code, PBE single point (12 atoms, 64 k-points, spin-polarised): 17 s on 4 vCPUs (Intel Xeon)"}, {"method": "PBEsol, among collinear orders", "program": "our DFT code", "values": {"magnetic order": "none"}, "vCPU_hours": 0.32, "longest_run": "Our DFT code, PBEsol single point (12 atoms, 672 k-points): 54 s on 4 vCPUs (Intel Xeon)"}, {"method": "PBEsol, among collinear orders", "program": "VASP 6.6.1", "values": {"magnetic order": "none"}}, {"method": "revPBE, among collinear orders", "program": "our DFT code", "values": {"magnetic order": "none"}, "vCPU_hours": 0.26, "longest_run": "Our DFT code, revPBE single point (12 atoms, 120 k-points, spin-polarised, light settings): 40 s on 4 vCPUs (Intel Xeon)"}, {"method": "RPBE, among collinear orders", "program": "our DFT code", "values": {"magnetic order": "none"}, "vCPU_hours": 0.31, "longest_run": "Our DFT code, RPBE single point (12 atoms, 120 k-points, spin-polarised, light settings): 27 s on 4 vCPUs (Intel Xeon)"}], "GGAs with dispersion forces": [{"method": "BEEF-vdW, among collinear orders", "program": "VASP 6.6.1", "values": {"magnetic order": "none"}}, {"method": "optB86b-vdW, among collinear orders", "program": "VASP 6.6.1", "values": {"magnetic order": "none"}}, {"method": "optB88-vdW, among collinear orders", "program": "VASP 6.6.1", "values": {"magnetic order": "none"}}, {"method": "PBE+D3, among collinear orders", "program": "our DFT code", "values": {"magnetic order": "none"}, "vCPU_hours": 0.23, "longest_run": "Our DFT code, PBE+D3 single point (12 atoms, 120 k-points, spin-polarised, light settings): 27 s on 4 vCPUs (Intel Xeon)"}, {"method": "rev-vdW-DF2, among collinear orders", "program": "VASP 6.6.1", "values": {"magnetic order": "none"}}, {"method": "revPBE+D3, among collinear orders", "program": "our DFT code", "values": {"magnetic order": "none"}, "vCPU_hours": 0.25, "longest_run": "Our DFT code, revPBE+D3 single point (12 atoms, 64 k-points, spin-polarised): 17 s on 4 vCPUs (Intel Xeon)"}, {"method": "rVV10, among collinear orders", "program": "VASP 6.6.1", "values": {"magnetic order": "none"}}, {"method": "vdW-DF-cx, among collinear orders", "program": "VASP 6.6.1", "values": {"magnetic order": "none"}}, {"method": "vdW-DF2, among collinear orders", "program": "VASP 6.6.1", "values": {"magnetic order": "none"}}, {"method": "vdW-DF3-opt2, among collinear orders", "program": "VASP 6.6.1", "values": {"magnetic order": "none"}}], "meta-GGAs": [{"method": "LAK, among collinear orders", "program": "VASP 6.6.1", "notes": ["The ground state's runs didn't search the filling of the open d or f shell, so a state of lower energy, perhaps with a gap, may have been missed."], "values": {"magnetic order": "antiferromagnetic"}}, {"method": "MS2, among collinear orders", "program": "VASP 6.6.1", "values": {"magnetic order": "none"}}, {"method": "revTPSS, among collinear orders", "program": "VASP 6.6.1", "values": {"magnetic order": "none"}}, {"method": "r²SCAN+D3, among collinear orders", "program": "our DFT code", "values": {"magnetic order": "none"}, "vCPU_hours": 0.52, "longest_run": "Our DFT code, r²SCAN+D3 single point (12 atoms, 126 k-points, spin-polarised, light settings): 40 s on 4 vCPUs (Intel Xeon)"}, {"method": "r²SCAN+D4, among collinear orders", "program": "our DFT code", "values": {"magnetic order": "none"}, "vCPU_hours": 0.31, "longest_run": "Our DFT code, r²SCAN+D4 single point (12 atoms, 64 k-points, spin-polarised): 27 s on 4 vCPUs (Intel Xeon)"}, {"method": "r²SCAN+rVV10, among collinear orders", "program": "our DFT code", "values": {"magnetic order": "none"}, "vCPU_hours": 0.41, "longest_run": "Our DFT code, r²SCAN+rVV10 single point (12 atoms, 64 k-points, spin-polarised): 28 s on 4 vCPUs (Intel Xeon)"}, {"method": "r²SCAN, among collinear orders", "program": "our DFT code", "values": {"magnetic order": "none"}, "vCPU_hours": 0.43, "longest_run": "Our DFT code, r²SCAN single point (12 atoms, 126 k-points, spin-polarised, light settings): 34 s on 4 vCPUs (Intel Xeon)"}, {"method": "r²SCAN, among collinear orders", "program": "VASP 6.6.1", "values": {"magnetic order": "none"}}, {"method": "r²SCAN, among collinear orders", "program": "ABINIT 10.8.3", "values": {"magnetic order": "none"}}, {"method": "SCAN, among collinear orders", "program": "VASP 6.6.1", "values": {"magnetic order": "none"}}], "functionals with a Hubbard U": [{"method": "PBE+U, among collinear orders", "program": "our DFT code", "values": {"magnetic order": "ferromagnetic"}, "vCPU_hours": 3.6, "longest_run": "Our DFT code, PBE+U search for the lowest filling of the orbitals (12 atoms, 3×3×3 k-mesh, spin-polarised, light settings): 4.0 min on 4 vCPUs (Intel Xeon)", "notes_on_the_results": {"notes": ["Its relaxed structure has space group P4_2/mnm."]}}, {"method": "r²SCAN+U, among collinear orders", "program": "our DFT code", "values": {"magnetic order": "ferromagnetic"}, "vCPU_hours": 4.5, "longest_run": "Our DFT code, r²SCAN+U search for the lowest filling of the orbitals (12 atoms, 3×3×3 k-mesh, spin-polarised, light settings): 3.0 min on 4 vCPUs (AMD EPYC)", "notes_on_the_results": {"notes": ["Its relaxed structure has space group P4_2/mnm."]}}], "hybrid functionals": [{"method": "B3LYP, among a few collinear orders from r²SCAN's search", "program": "our DFT code", "qualified_as": {"magnetic order": "its energy against the other sort of order wasn't established"}, "values": {"magnetic order": "antiferromagnetic"}, "vCPU_hours": 19, "longest_run": "Our DFT code, B3LYP single point (24 atoms, 48 k-points, spin-polarised): 6.5 min on 16 vCPUs (Intel Xeon)"}, {"method": "HSE06+D3, among a few collinear orders from r²SCAN's search", "program": "our DFT code", "qualified_as": {"magnetic order": "its energy against the other sort of order wasn't established"}, "values": {"magnetic order": "antiferromagnetic"}, "vCPU_hours": 16, "longest_run": "Our DFT code, HSE06 single point with band energies (24 atoms, 64 k-points, bands at 10 k-points, spin-polarised): 6.3 min on 16 vCPUs (AMD EPYC)"}, {"method": "HSE06, among a few collinear orders from r²SCAN's search", "program": "our DFT code", "qualified_as": {"magnetic order": "its energy against the other sort of order wasn't established"}, "values": {"magnetic order": "antiferromagnetic"}, "vCPU_hours": 16, "longest_run": "Our DFT code, HSE06 single point (24 atoms, 48 k-points, spin-polarised): 5.5 min on 16 vCPUs (AMD EPYC)"}, {"method": "HSEsol, among a few collinear orders from r²SCAN's search", "program": "our DFT code", "qualified_as": {"magnetic order": "its energy against the other sort of order wasn't established"}, "values": {"magnetic order": "antiferromagnetic"}, "vCPU_hours": 40, "longest_run": "Our DFT code, HSEsol relaxation (24 atoms, 48 k-points, spin-polarised, 6 steps): 70 min on 16 vCPUs (AMD EPYC)"}, {"method": "PBE0, among a few collinear orders from r²SCAN's search", "program": "our DFT code", "qualified_as": {"magnetic order": "its energy against the other sort of order wasn't established"}, "values": {"magnetic order": "antiferromagnetic"}, "vCPU_hours": 14, "longest_run": "Our DFT code, PBE0 single point (24 atoms, 48 k-points, spin-polarised): 6.2 min on 16 vCPUs (AMD EPYC)"}, {"method": "r²SCAN0, among a few collinear orders from r²SCAN's search", "program": "our DFT code", "qualified_as": {"magnetic order": "its energy against the other sort of order wasn't established"}, "values": {"magnetic order": "antiferromagnetic"}, "vCPU_hours": 15, "longest_run": "Our DFT code, r²SCAN0 relaxation (12 atoms, 96 k-points, 10 steps): 7.4 min on 16 vCPUs (AMD EPYC)"}, {"method": "r²SCANh, among a few collinear orders from r²SCAN's search", "program": "our DFT code", "qualified_as": {"magnetic order": "its energy against the other sort of order wasn't established"}, "values": {"magnetic order": "antiferromagnetic"}, "vCPU_hours": 25, "longest_run": "Our DFT code, r²SCANh relaxation (24 atoms, 48 k-points, spin-polarised, 6 steps): 28 min on 16 vCPUs (AMD EPYC)"}]}, "without_a_value": [{"methods": ["r²SCAN-L in VASP"], "why": "Our set-up doesn't run it."}, {"methods": ["OFR2 in VASP"], "why": "Our set-up doesn't run it."}]}